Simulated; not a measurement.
{"formula": "Ta", "space_group": "Im-3m", "property": "formation and cohesive energy", "units": {"cohesive energy": "eV per atom"}, "notes": ["A measured cohesive energy includes spin–orbit coupling, which usually lowers it, and which matters only with heavier elements. Zero-point motion, which a calculated one leaves out, lowers it too, unless that has been taken out.", "The measured volume is a single paper's, mostly at room temperature, and other papers' can differ from it by 1 or 2%.", "The starting structure is a measured one from the Crystallography Open Database, with 1 atom in the primitive cell.", "A method without structure_from relaxed the crystal itself. Its time sums all of its runs on this crystal, with any search of magnetic orders. A method with structure_from starts from that ground state, whose runs its time leaves out, and so does one with relaxed_again_from, which then relaxes the crystal by its own method. Runs on elements and free atoms, which many crystals share, are mostly left out too. Machines differ, so like runs' times can differ severalfold. K-points are counted before symmetry."], "measured": [{"quantity": "cohesive energy", "value": 8.11, "conditions": "with the zero-point energy taken out", "source": "quoted by Jana and Śmiga, arXiv:2611.38481, 2026"}], "calculated": {"meta-GGAs": [{"method": "r²SCAN", "program": "our DFT code", "values": {"cohesive energy": 7.96}, "minus_measured": {"cohesive energy": -0.15}, "volume_above_measured_percent": 0.2, "magnetic_order": "none", "vCPU_hours": 0.041, "longest_run": "Our DFT code, r²SCAN single point (2 atoms, 2,048 k-points, spin-polarised, light settings): 10 s on 4 vCPUs (Intel Xeon)"}, {"method": "r²SCAN", "program": "VASP 6.6.1", "values": {"cohesive energy": 7.9}, "minus_measured": {"cohesive energy": -0.21}, "volume_above_measured_percent": 0.0, "magnetic_order": "none"}, {"method": "r²SCAN+rVV10", "program": "our DFT code", "values": {"cohesive energy": 8.34}, "minus_measured": {"cohesive energy": 0.23}, "volume_above_measured_percent": -0.7, "magnetic_order": "none", "vCPU_hours": 0.041, "longest_run": "Our DFT code, r²SCAN+rVV10 single point (2 atoms, 2,048 k-points, spin-polarised, light settings): 9 s on 4 vCPUs (AMD EPYC)"}]}}